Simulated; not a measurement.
{"formula": "CuSbS2", "space_group": "Pnma", "property": "cell", "units": {"volume": "Å³ per atom", "a": "Å", "b": "Å", "c": "Å"}, "notes": ["The measured volume is a single paper's, mostly at room temperature, and other papers' can differ from it by 1 or 2%.", "A calculated cell leaves out zero-point and thermal expansion, unless its method names them.", "The starting structure is a measured one from the Crystallography Open Database, with 16 atoms in the primitive cell.", "A method without structure_from relaxed the crystal itself. Its time sums all of its runs on this crystal, with any search of magnetic orders. A method with structure_from starts from that ground state, whose runs its time leaves out, and so does one with relaxed_again_from, which then relaxes the crystal by its own method. Runs on elements and free atoms, which many crystals share, are mostly left out too. Machines differ, so like runs' times can differ severalfold. K-points are counted before symmetry."], "measured": [{"quantity": "volume", "value": 20.7, "conditions": "at an unlisted temperature", "source": "Razmara et al., Mineralogical Magazine, 1997; COD 9009503"}, {"quantity": "a", "value": 6.016, "conditions": "at an unlisted temperature", "source": "Razmara et al., Mineralogical Magazine, 1997; COD 9009503"}, {"quantity": "b", "value": 3.797, "conditions": "at an unlisted temperature", "source": "Razmara et al., Mineralogical Magazine, 1997; COD 9009503"}, {"quantity": "c", "value": 14.499, "conditions": "at an unlisted temperature", "source": "Razmara et al., Mineralogical Magazine, 1997; COD 9009503"}], "calculated": {"the local density approximation": [{"method": "LDA", "program": "our DFT code", "values": {"volume": 19.47, "a": 5.96, "b": 3.729, "c": 14.015}, "minus_measured": {"volume": -1.23, "a": -0.056, "b": -0.068, "c": -0.484}, "volume_above_measured_percent": -5.9, "vCPU_hours": 0.4, "longest_run": "Our DFT code, LDA relaxation (16 atoms, 64 k-points, 12 steps): 3.7 min on 4 vCPUs (Intel Xeon)"}], "GGAs": [{"method": "AM05", "program": "VASP 6.6.1", "values": {"volume": 20.13, "a": 6.025, "b": 3.774, "c": 14.163}, "minus_measured": {"volume": -0.57, "a": 0.009, "b": -0.023, "c": -0.336}, "volume_above_measured_percent": -2.8}, {"method": "BLYP", "program": "our DFT code", "values": {"volume": 24.06, "a": 6.33, "b": 3.934, "c": 15.462}, "minus_measured": {"volume": 3.36, "a": 0.314, "b": 0.137, "c": 0.963}, "volume_above_measured_percent": 16.2, "vCPU_hours": 0.49, "longest_run": "Our DFT code, BLYP relaxation (16 atoms, 56 k-points, 15 steps): 4.9 min on 4 vCPUs (Intel Xeon)"}, {"method": "PBE", "program": "VASP 6.6.1", "values": {"volume": 21.35, "a": 6.14, "b": 3.836, "c": 14.503}, "minus_measured": {"volume": 0.65, "a": 0.124, "b": 0.039, "c": 0.004}, "volume_above_measured_percent": 3.1}, {"method": "PBE", "program": "our DFT code", "values": {"volume": 21.32, "a": 6.139, "b": 3.833, "c": 14.5}, "minus_measured": {"volume": 0.62, "a": 0.123, "b": 0.036, "c": 0.001}, "volume_above_measured_percent": 3.0, "vCPU_hours": 0.24, "longest_run": "Our DFT code, PBE relaxation (16 atoms, 56 k-points, 14 steps): 84 s on 4 vCPUs (AMD EPYC)"}, {"method": "PBEsol", "program": "our DFT code", "values": {"volume": 20.0, "a": 6.011, "b": 3.763, "c": 14.143}, "minus_measured": {"volume": -0.7, "a": -0.005, "b": -0.034, "c": -0.356}, "volume_above_measured_percent": -3.4, "vCPU_hours": 0.38, "longest_run": "Our DFT code, PBEsol relaxation (16 atoms, 56 k-points, 11 steps): 3.3 min on 4 vCPUs (Intel Xeon)"}, {"method": "PBEsol", "program": "VASP 6.6.1", "values": {"volume": 20.04, "a": 6.015, "b": 3.767, "c": 14.151}, "minus_measured": {"volume": -0.66, "a": -0.001, "b": -0.03, "c": -0.348}, "volume_above_measured_percent": -3.2}, {"method": "revPBE", "program": "our DFT code", "values": {"volume": 22.05, "a": 6.203, "b": 3.867, "c": 14.71}, "minus_measured": {"volume": 1.35, "a": 0.187, "b": 0.07, "c": 0.211}, "volume_above_measured_percent": 6.5, "vCPU_hours": 0.25, "longest_run": "Our DFT code, revPBE relaxation (16 atoms, 56 k-points, 14 steps): 1.8 min on 4 vCPUs (AMD EPYC)"}, {"method": "RPBE", "program": "our DFT code", "values": {"volume": 22.39, "a": 6.23, "b": 3.881, "c": 14.818}, "minus_measured": {"volume": 1.69, "a": 0.214, "b": 0.084, "c": 0.319}, "volume_above_measured_percent": 8.2, "vCPU_hours": 0.31, "longest_run": "Our DFT code, RPBE relaxation (16 atoms, 56 k-points, 17 steps): 2.2 min on 4 vCPUs (AMD EPYC)"}], "GGAs with dispersion forces": [{"method": "BEEF-vdW", "program": "VASP 6.6.1", "values": {"volume": 22.21, "a": 6.19, "b": 3.863, "c": 14.859}, "minus_measured": {"volume": 1.51, "a": 0.174, "b": 0.066, "c": 0.36}, "volume_above_measured_percent": 7.3}, {"method": "optB86b-vdW", "program": "VASP 6.6.1", "values": {"volume": 20.74, "a": 6.077, "b": 3.801, "c": 14.363}, "minus_measured": {"volume": 0.04, "a": 0.061, "b": 0.004, "c": -0.136}, "volume_above_measured_percent": 0.2}, {"method": "optB88-vdW", "program": "VASP 6.6.1", "values": {"volume": 21.39, "a": 6.138, "b": 3.833, "c": 14.55}, "minus_measured": {"volume": 0.69, "a": 0.122, "b": 0.036, "c": 0.051}, "volume_above_measured_percent": 3.4}, {"method": "PBE+D3", "program": "our DFT code", "values": {"volume": 20.12, "a": 6.022, "b": 3.767, "c": 14.192}, "minus_measured": {"volume": -0.58, "a": 0.006, "b": -0.03, "c": -0.307}, "volume_above_measured_percent": -2.8, "vCPU_hours": 0.3, "longest_run": "Our DFT code, PBE+D3 relaxation (16 atoms, 56 k-points, 13 steps): 99 s on 4 vCPUs (AMD EPYC)"}, {"method": "rev-vdW-DF2", "program": "VASP 6.6.1", "values": {"volume": 20.87, "a": 6.09, "b": 3.807, "c": 14.401}, "minus_measured": {"volume": 0.17, "a": 0.074, "b": 0.01, "c": -0.098}, "volume_above_measured_percent": 0.8}, {"method": "revPBE+D3", "program": "our DFT code", "values": {"volume": 19.6, "a": 5.966, "b": 3.73, "c": 14.092}, "minus_measured": {"volume": -1.1, "a": -0.05, "b": -0.067, "c": -0.407}, "volume_above_measured_percent": -5.3, "vCPU_hours": 0.28, "longest_run": "Our DFT code, revPBE+D3 relaxation (16 atoms, 56 k-points, 14 steps): 1.7 min on 4 vCPUs (AMD EPYC)"}, {"method": "rVV10", "program": "VASP 6.6.1", "values": {"volume": 21.86, "a": 6.18, "b": 3.859, "c": 14.663}, "minus_measured": {"volume": 1.16, "a": 0.164, "b": 0.062, "c": 0.164}, "volume_above_measured_percent": 5.6}, {"method": "vdW-DF-cx", "program": "VASP 6.6.1", "values": {"volume": 20.29, "a": 6.032, "b": 3.778, "c": 14.243}, "minus_measured": {"volume": -0.41, "a": 0.016, "b": -0.019, "c": -0.256}, "volume_above_measured_percent": -2.0}, {"method": "vdW-DF2", "program": "VASP 6.6.1", "values": {"volume": 24.3, "a": 6.363, "b": 3.971, "c": 15.392}, "minus_measured": {"volume": 3.6, "a": 0.347, "b": 0.174, "c": 0.893}, "volume_above_measured_percent": 17.4}, {"method": "vdW-DF3-opt2", "program": "VASP 6.6.1", "values": {"volume": 20.74, "a": 6.077, "b": 3.8, "c": 14.371}, "minus_measured": {"volume": 0.04, "a": 0.061, "b": 0.003, "c": -0.128}, "volume_above_measured_percent": 0.2}], "meta-GGAs": [{"method": "LAK", "program": "VASP 6.6.1", "values": {"volume": 23.11, "a": 6.206, "b": 3.859, "c": 15.438}, "minus_measured": {"volume": 2.41, "a": 0.19, "b": 0.062, "c": 0.939}, "volume_above_measured_percent": 11.6}, {"method": "MS2", "program": "VASP 6.6.1", "values": {"volume": 20.39, "a": 6.037, "b": 3.79, "c": 14.257}, "minus_measured": {"volume": -0.31, "a": 0.021, "b": -0.007, "c": -0.242}, "volume_above_measured_percent": -1.5, "notes_on_the_results": {"notes": ["With the PAW file Sb_sv_GW, MS2's forces can be rough on this run's grid, so the atoms' positions and the cell may be slightly off, and with them the gap and its edges' k-points."]}}, {"method": "OFR2", "program": "VASP 6.6.1", "values": {"volume": 20.36, "a": 6.041, "b": 3.772, "c": 14.3}, "minus_measured": {"volume": -0.34, "a": 0.025, "b": -0.025, "c": -0.199}, "volume_above_measured_percent": -1.6}, {"method": "revTPSS", "program": "VASP 6.6.1", "values": {"volume": 20.37, "a": 6.024, "b": 3.799, "c": 14.237}, "minus_measured": {"volume": -0.33, "a": 0.008, "b": 0.002, "c": -0.262}, "volume_above_measured_percent": -1.6}, {"method": "r²SCAN", "program": "our DFT code", "values": {"volume": 20.99, "a": 6.083, "b": 3.791, "c": 14.562}, "minus_measured": {"volume": 0.29, "a": 0.067, "b": -0.006, "c": 0.063}, "volume_above_measured_percent": 1.4, "vCPU_hours": 0.46, "longest_run": "Our DFT code, r²SCAN relaxation (16 atoms, 56 k-points, 13 steps): 49 s on 16 vCPUs (AMD EPYC)"}, {"method": "r²SCAN", "program": "VASP 6.6.1", "values": {"volume": 21.0, "a": 6.084, "b": 3.794, "c": 14.554}, "minus_measured": {"volume": 0.3, "a": 0.068, "b": -0.003, "c": 0.055}, "volume_above_measured_percent": 1.4}, {"method": "r²SCAN", "program": "ABINIT 10.8.3", "values": {"volume": 21.03, "a": 6.087, "b": 3.795, "c": 14.568}, "minus_measured": {"volume": 0.33, "a": 0.071, "b": -0.002, "c": 0.069}, "volume_above_measured_percent": 1.6}, {"method": "r²SCAN+D3", "program": "our DFT code", "values": {"volume": 20.41, "a": 6.034, "b": 3.766, "c": 14.373}, "minus_measured": {"volume": -0.29, "a": 0.018, "b": -0.031, "c": -0.126}, "volume_above_measured_percent": -1.4, "vCPU_hours": 0.54, "longest_run": "Our DFT code, r²SCAN+D3 relaxation (16 atoms, 56 k-points, 16 steps): 72 s on 16 vCPUs (AMD EPYC)"}, {"method": "r²SCAN+D4", "program": "our DFT code", "values": {"volume": 20.56, "a": 6.047, "b": 3.773, "c": 14.423}, "minus_measured": {"volume": -0.14, "a": 0.031, "b": -0.024, "c": -0.076}, "volume_above_measured_percent": -0.7, "vCPU_hours": 0.43, "longest_run": "Our DFT code, r²SCAN+D4 single point (16 atoms, 24 k-points, spin-polarised): 66 s on 4 vCPUs (Intel Xeon)"}, {"method": "r²SCAN+rVV10", "program": "our DFT code", "values": {"volume": 20.54, "a": 6.045, "b": 3.772, "c": 14.409}, "minus_measured": {"volume": -0.16, "a": 0.029, "b": -0.025, "c": -0.09}, "volume_above_measured_percent": -0.8, "vCPU_hours": 0.7, "longest_run": "Our DFT code, r²SCAN+rVV10 relaxation (16 atoms, 56 k-points, 14 steps): 83 s on 16 vCPUs (AMD EPYC)"}, {"method": "r²SCAN-L", "program": "VASP 6.6.1", "values": {"volume": 21.23, "a": 6.098, "b": 3.8, "c": 14.66}, "minus_measured": {"volume": 0.53, "a": 0.082, "b": 0.003, "c": 0.161}, "volume_above_measured_percent": 2.6}, {"method": "SCAN", "program": "VASP 6.6.1", "values": {"volume": 20.86, "a": 6.081, "b": 3.793, "c": 14.472}, "minus_measured": {"volume": 0.16, "a": 0.065, "b": -0.004, "c": -0.027}, "volume_above_measured_percent": 0.8}], "hybrid functionals": [{"method": "B3LYP", "program": "our DFT code", "values": {"volume": 23.33, "a": 6.244, "b": 3.885, "c": 15.39}, "minus_measured": {"volume": 2.63, "a": 0.228, "b": 0.088, "c": 0.891}, "volume_above_measured_percent": 12.7, "vCPU_hours": 8.9, "longest_run": "Our DFT code, B3LYP relaxation (16 atoms, 24 k-points, 10 steps): 16 min on 16 vCPUs (AMD EPYC)"}, {"method": "HSE06", "program": "our DFT code", "values": {"volume": 21.04, "a": 6.067, "b": 3.806, "c": 14.584}, "minus_measured": {"volume": 0.34, "a": 0.051, "b": 0.009, "c": 0.085}, "volume_above_measured_percent": 1.7, "vCPU_hours": 6.2, "longest_run": "Our DFT code, HSE06 relaxation (16 atoms, 24 k-points, 9 steps): 7.4 min on 16 vCPUs (AMD EPYC)"}, {"method": "HSE06+D3", "program": "our DFT code", "values": {"volume": 19.69, "a": 5.933, "b": 3.735, "c": 14.218}, "minus_measured": {"volume": -1.01, "a": -0.083, "b": -0.062, "c": -0.281}, "volume_above_measured_percent": -4.9, "vCPU_hours": 3.5, "longest_run": "Our DFT code, HSE06+D3 relaxation (16 atoms, 18 k-points, 9 steps): 5.8 min on 16 vCPUs (AMD EPYC)"}, {"method": "HSEsol", "program": "our DFT code", "values": {"volume": 20.15, "a": 5.982, "b": 3.762, "c": 14.327}, "minus_measured": {"volume": -0.55, "a": -0.034, "b": -0.035, "c": -0.172}, "volume_above_measured_percent": -2.7, "vCPU_hours": 5.4, "longest_run": "Our DFT code, HSEsol relaxation (16 atoms, 24 k-points, 9 steps): 7.5 min on 16 vCPUs (AMD EPYC)"}, {"method": "PBE0", "program": "our DFT code", "values": {"volume": 21.06, "a": 6.066, "b": 3.803, "c": 14.611}, "minus_measured": {"volume": 0.36, "a": 0.05, "b": 0.006, "c": 0.112}, "volume_above_measured_percent": 1.8, "vCPU_hours": 8.2, "longest_run": "Our DFT code, PBE0 relaxation (16 atoms, 24 k-points, 10 steps): 12 min on 16 vCPUs (AMD EPYC)"}, {"method": "r²SCAN0", "program": "our DFT code", "values": {"volume": 21.03, "a": 6.051, "b": 3.786, "c": 14.684}, "minus_measured": {"volume": 0.33, "a": 0.035, "b": -0.011, "c": 0.185}, "volume_above_measured_percent": 1.6, "vCPU_hours": 7.1, "longest_run": "Our DFT code, r²SCAN0 relaxation (16 atoms, 24 k-points, 9 steps): 11 min on 16 vCPUs (AMD EPYC)"}, {"method": "r²SCANh", "program": "our DFT code", "values": {"volume": 20.98, "a": 6.067, "b": 3.789, "c": 14.606}, "minus_measured": {"volume": 0.28, "a": 0.051, "b": -0.008, "c": 0.107}, "volume_above_measured_percent": 1.4, "vCPU_hours": 6.7, "longest_run": "Our DFT code, r²SCANh relaxation (16 atoms, 24 k-points, 8 steps): 9.2 min on 16 vCPUs (AMD EPYC)"}]}}